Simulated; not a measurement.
{"formula": "PbS", "space_group": "Fm-3m", "property": "optical phonons", "units": {"highest phonon at Γ without LO–TO splitting": "cm⁻¹"}, "notes": ["A measured frequency includes anharmonicity, which a harmonic one leaves out, and a mode that the measurement doesn't see can lie higher.", "The starting structure is a measured one from the Crystallography Open Database, with 2 atoms in the primitive cell.", "A method without structure_from relaxed the crystal itself. Its time sums all of its runs on this crystal, with any search of magnetic orders. A method with structure_from starts from that ground state, whose runs its time leaves out, and so does one with relaxed_again_from, which then relaxes the crystal by its own method. Runs on elements and free atoms, which many crystals share, are mostly left out too. Machines differ, so like runs' times can differ severalfold. K-points are counted before symmetry."], "measured": [{"quantity": "highest zone-centre phonon that isn't an LO mode", "value": 65, "conditions": "at 300 K", "source": "quoted by Zhang et al., Physical Review B, 2009"}], "calculated": {"learned potentials": [{"method": "PET-MAD, harmonic, on a structure that the potential relaxed and DFT didn't", "program": "the learned potential PET-MAD", "relaxed_again_from": "r²SCAN+rVV10", "calculation": "harmonic phonons in a learned potential", "values": {"highest phonon at Γ without LO–TO splitting": 73.5}, "minus_measured": {"highest phonon at Γ without LO–TO splitting": 8.5}, "vCPU_hours": 0.021, "longest_run": "phonopy, phonon spectrum and thermal properties from given force constants (2 atoms): 2 s on 4 vCPUs (AMD EPYC)"}, {"method": "PET-OMAD, harmonic, on a structure that the potential relaxed and DFT didn't", "program": "the learned potential PET-OMAD", "relaxed_again_from": "r²SCAN+rVV10", "calculation": "harmonic phonons in a learned potential", "values": {"highest phonon at Γ without LO–TO splitting": 71.4}, "minus_measured": {"highest phonon at Γ without LO–TO splitting": 6.4}, "vCPU_hours": 0.021, "longest_run": "phonopy, phonon spectrum and thermal properties from given force constants (2 atoms): 2 s on 4 vCPUs (AMD EPYC)"}, {"method": "PET-OMat, harmonic, on a structure that the potential relaxed and DFT didn't", "program": "the learned potential PET-OMat", "relaxed_again_from": "r²SCAN+rVV10", "calculation": "harmonic phonons in a learned potential", "values": {"highest phonon at Γ without LO–TO splitting": 43.1}, "minus_measured": {"highest phonon at Γ without LO–TO splitting": -21.9}, "vCPU_hours": 0.024, "longest_run": "phonopy, phonon spectrum and thermal properties from given force constants (2 atoms): 2 s on 4 vCPUs (AMD EPYC)"}], "the local density approximation": [{"method": "LDA", "program": "our DFT code", "structure_from": "LDA", "calculation": "lattice dynamics at Γ", "values": {"highest phonon at Γ without LO–TO splitting": 77.6}, "minus_measured": {"highest phonon at Γ without LO–TO splitting": 12.6}, "vCPU_hours": 0.042, "longest_run": "Our DFT code, LDA DFPT Γ-point phonons with their ground state (2 atoms, 16×16×16 k-mesh): 38 s on 4 vCPUs (Intel Xeon)"}], "GGAs": [{"method": "AM05", "program": "VASP 6.6.1", "structure_from": "AM05", "calculation": "lattice dynamics at Γ", "values": {"highest phonon at Γ without LO–TO splitting": 59.1}, "minus_measured": {"highest phonon at Γ without LO–TO splitting": -5.9}}, {"method": "BLYP", "program": "our DFT code", "structure_from": "BLYP", "calculation": "lattice dynamics at Γ", "qualified_as": {"highest phonon at Γ without LO–TO splitting": "negative for an imaginary frequency, so the structure is unstable in this method"}, "notes": ["An imaginary frequency means that in BLYP the crystal would distort along that vibration."], "values": {"highest phonon at Γ without LO–TO splitting": -49.6}, "vCPU_hours": 0.0056, "longest_run": "Our DFT code, BLYP DFPT Γ-point phonons with their ground state (2 atoms, 9×9×9 k-mesh): 5 s on 4 vCPUs (Intel Xeon)"}, {"method": "PBE", "program": "our DFT code", "structure_from": "PBE", "calculation": "lattice dynamics at Γ", "values": {"highest phonon at Γ without LO–TO splitting": 42.4}, "minus_measured": {"highest phonon at Γ without LO–TO splitting": -22.6}, "vCPU_hours": 0.021, "longest_run": "Our DFT code, PBE DFPT Γ-point phonons with their ground state (2 atoms, 14×14×14 k-mesh): 13 s on 4 vCPUs (Intel Xeon)"}, {"method": "PBEsol", "program": "our DFT code", "structure_from": "PBEsol", "calculation": "lattice dynamics at Γ", "values": {"highest phonon at Γ without LO–TO splitting": 72.3}, "minus_measured": {"highest phonon at Γ without LO–TO splitting": 7.3}, "vCPU_hours": 0.0056, "longest_run": "Our DFT code, PBEsol DFPT Γ-point phonons with their ground state (2 atoms, 9×9×9 k-mesh): 5 s on 4 vCPUs (Intel Xeon)"}, {"method": "revPBE", "program": "our DFT code", "structure_from": "revPBE", "calculation": "lattice dynamics at Γ", "qualified_as": {"highest phonon at Γ without LO–TO splitting": "negative for an imaginary frequency, though too near zero to be told from a real one"}, "caution": "Some of these results are doubtful; see the notes after them.", "values": {"highest phonon at Γ without LO–TO splitting": -1.34}, "vCPU_hours": 0.021, "longest_run": "Our DFT code, revPBE DFPT Γ-point phonons with their ground state (2 atoms, 14×14×14 k-mesh): 14 s on 4 vCPUs (Intel Xeon)", "notes_on_the_results": {"notes": ["The lowest frequency is too near zero to tell whether the crystal would distort, since for such a vibration a real one under 21 cm⁻¹ can't be told from an imaginary one."]}}, {"method": "RPBE", "program": "our DFT code", "structure_from": "RPBE", "calculation": "lattice dynamics at Γ", "qualified_as": {"highest phonon at Γ without LO–TO splitting": "negative for an imaginary frequency, so the structure is unstable in this method"}, "notes": ["An imaginary frequency means that in RPBE the crystal would distort along that vibration."], "values": {"highest phonon at Γ without LO–TO splitting": -26.7}, "vCPU_hours": 0.017, "longest_run": "Our DFT code, RPBE DFPT Γ-point phonons with their ground state (2 atoms, 14×14×14 k-mesh): 12 s on 4 vCPUs (Intel Xeon)"}], "GGAs with dispersion forces": [{"method": "BEEF-vdW", "program": "VASP 6.6.1", "structure_from": "BEEF-vdW", "calculation": "lattice dynamics at Γ", "values": {"highest phonon at Γ without LO–TO splitting": 27.3}, "minus_measured": {"highest phonon at Γ without LO–TO splitting": -37.7}}, {"method": "optB86b-vdW", "program": "VASP 6.6.1", "structure_from": "optB86b-vdW", "calculation": "lattice dynamics at Γ", "values": {"highest phonon at Γ without LO–TO splitting": 69.9}, "minus_measured": {"highest phonon at Γ without LO–TO splitting": 4.9}}, {"method": "optB88-vdW", "program": "VASP 6.6.1", "structure_from": "optB88-vdW", "calculation": "lattice dynamics at Γ", "values": {"highest phonon at Γ without LO–TO splitting": 61.1}, "minus_measured": {"highest phonon at Γ without LO–TO splitting": -3.9}}, {"method": "PBE+D3", "program": "our DFT code", "structure_from": "PBE+D3", "calculation": "lattice dynamics at Γ", "values": {"highest phonon at Γ without LO–TO splitting": 73.2}, "minus_measured": {"highest phonon at Γ without LO–TO splitting": 8.2}, "vCPU_hours": 0.011, "longest_run": "Our DFT code, PBE+D3 DFPT Γ-point phonons with their ground state (2 atoms, 9×9×9 k-mesh): 10 s on 4 vCPUs (Intel Xeon)"}, {"method": "rev-vdW-DF2", "program": "VASP 6.6.1", "structure_from": "rev-vdW-DF2", "calculation": "lattice dynamics at Γ", "values": {"highest phonon at Γ without LO–TO splitting": 66.5}, "minus_measured": {"highest phonon at Γ without LO–TO splitting": 1.5}}, {"method": "revPBE+D3", "program": "our DFT code", "structure_from": "revPBE+D3", "calculation": "lattice dynamics at Γ", "values": {"highest phonon at Γ without LO–TO splitting": 82.9}, "minus_measured": {"highest phonon at Γ without LO–TO splitting": 17.9}, "vCPU_hours": 0.0056, "longest_run": "Our DFT code, revPBE+D3 DFPT Γ-point phonons with their ground state (2 atoms, 9×9×9 k-mesh): 5 s on 4 vCPUs (Intel Xeon)"}, {"method": "rVV10", "program": "VASP 6.6.1", "structure_from": "rVV10", "calculation": "lattice dynamics at Γ", "values": {"highest phonon at Γ without LO–TO splitting": 61.8}, "minus_measured": {"highest phonon at Γ without LO–TO splitting": -3.2}}, {"method": "vdW-DF-cx", "program": "VASP 6.6.1", "structure_from": "vdW-DF-cx", "calculation": "lattice dynamics at Γ", "values": {"highest phonon at Γ without LO–TO splitting": 79.4}, "minus_measured": {"highest phonon at Γ without LO–TO splitting": 14.4}}, {"method": "vdW-DF2", "program": "VASP 6.6.1", "structure_from": "vdW-DF2", "calculation": "lattice dynamics at Γ", "qualified_as": {"highest phonon at Γ without LO–TO splitting": "negative for an imaginary frequency, though too near zero to be told from a real one"}, "caution": "Some of these results are doubtful; see the notes after them.", "values": {"highest phonon at Γ without LO–TO splitting": -18.9}, "notes_on_the_results": {"notes": ["The lowest frequency is too near zero to tell whether the crystal would distort, since for such a vibration a real one under 21 cm⁻¹ can't be told from an imaginary one."]}}, {"method": "vdW-DF3-opt2", "program": "VASP 6.6.1", "structure_from": "vdW-DF3-opt2", "calculation": "lattice dynamics at Γ", "values": {"highest phonon at Γ without LO–TO splitting": 69.2}, "minus_measured": {"highest phonon at Γ without LO–TO splitting": 4.2}}], "meta-GGAs": [{"method": "LAK", "program": "VASP 6.6.1", "structure_from": "LAK", "calculation": "lattice dynamics at Γ", "qualified_as": {"highest phonon at Γ without LO–TO splitting": "negative for an imaginary frequency, so the structure is unstable in this method"}, "notes": ["An imaginary frequency means that in LAK the crystal would distort along that vibration."], "values": {"highest phonon at Γ without LO–TO splitting": -59.5}}, {"method": "MS2", "program": "VASP 6.6.1", "structure_from": "MS2", "calculation": "lattice dynamics at Γ", "values": {"highest phonon at Γ without LO–TO splitting": 63.4}, "minus_measured": {"highest phonon at Γ without LO–TO splitting": -1.6}}, {"method": "OFR2", "program": "VASP 6.6.1", "structure_from": "OFR2", "calculation": "lattice dynamics at Γ", "values": {"highest phonon at Γ without LO–TO splitting": 65.6}, "minus_measured": {"highest phonon at Γ without LO–TO splitting": 0.6}}, {"method": "revTPSS", "program": "VASP 6.6.1", "structure_from": "revTPSS", "calculation": "lattice dynamics at Γ", "values": {"highest phonon at Γ without LO–TO splitting": 74.0}, "minus_measured": {"highest phonon at Γ without LO–TO splitting": 9.0}}, {"method": "r²SCAN", "program": "our DFT code", "structure_from": "r²SCAN", "calculation": "lattice dynamics at Γ", "values": {"highest phonon at Γ without LO–TO splitting": 41.4}, "minus_measured": {"highest phonon at Γ without LO–TO splitting": -23.6}, "vCPU_hours": 0.18, "longest_run": "Our DFT code, r²SCAN DFPT Γ-point phonons with their ground state (2 atoms, 14×14×14 k-mesh): 39 s on 16 vCPUs (Intel Xeon)"}, {"method": "r²SCAN+D3", "program": "our DFT code", "structure_from": "r²SCAN+D3", "calculation": "lattice dynamics at Γ", "values": {"highest phonon at Γ without LO–TO splitting": 58.4}, "minus_measured": {"highest phonon at Γ without LO–TO splitting": -6.6}, "vCPU_hours": 0.053, "longest_run": "Our DFT code, r²SCAN+D3 DFPT Γ-point phonons with their ground state (2 atoms, 14×14×14 k-mesh): 10 s on 16 vCPUs (Intel Xeon)"}, {"method": "r²SCAN+D4", "program": "our DFT code", "structure_from": "r²SCAN+D4", "calculation": "lattice dynamics at Γ", "values": {"highest phonon at Γ without LO–TO splitting": 52.5}, "minus_measured": {"highest phonon at Γ without LO–TO splitting": -12.5}, "vCPU_hours": 0.028, "longest_run": "Our DFT code, r²SCAN+D4 finite-difference Γ-point phonons with their ground state (2 atoms, 9×9×9 k-mesh): 5 s on 4 vCPUs (Intel Xeon)"}, {"method": "r²SCAN+rVV10", "program": "our DFT code", "structure_from": "r²SCAN+rVV10", "calculation": "lattice dynamics at Γ", "values": {"highest phonon at Γ without LO–TO splitting": 60.9}, "minus_measured": {"highest phonon at Γ without LO–TO splitting": -4.1}, "vCPU_hours": 0.017, "longest_run": "Our DFT code, r²SCAN+rVV10 finite-difference Γ-point phonons with their ground state (2 atoms, 9×9×9 k-mesh): 15 s on 4 vCPUs (Intel Xeon)"}, {"method": "r²SCAN-L", "program": "VASP 6.6.1", "structure_from": "r²SCAN-L", "calculation": "lattice dynamics at Γ", "values": {"highest phonon at Γ without LO–TO splitting": 40.4}, "minus_measured": {"highest phonon at Γ without LO–TO splitting": -24.6}}], "hybrid functionals": [{"method": "B3LYP", "program": "our DFT code", "structure_from": "B3LYP", "calculation": "lattice dynamics at Γ", "qualified_as": {"highest phonon at Γ without LO–TO splitting": "negative for an imaginary frequency, so the structure is unstable in this method"}, "notes": ["An imaginary frequency means that in B3LYP the crystal would distort along that vibration."], "values": {"highest phonon at Γ without LO–TO splitting": -55.3}, "vCPU_hours": 0.12, "longest_run": "Our DFT code, B3LYP DFPT Γ-point phonons with their ground state (2 atoms, 7×7×7 k-mesh): 27 s on 16 vCPUs (Intel Xeon)"}, {"method": "HSE06", "program": "our DFT code", "structure_from": "HSE06", "calculation": "lattice dynamics at Γ", "values": {"highest phonon at Γ without LO–TO splitting": 37.9}, "minus_measured": {"highest phonon at Γ without LO–TO splitting": -27.1}, "vCPU_hours": 0.57, "longest_run": "Our DFT code, HSE06 DFPT Γ-point phonons with their ground state (2 atoms, 9×9×9 k-mesh): 64 s on 32 vCPUs (Intel Xeon)"}, {"method": "HSE06+D3", "program": "our DFT code", "structure_from": "HSE06+D3", "calculation": "lattice dynamics at Γ", "values": {"highest phonon at Γ without LO–TO splitting": 77.9}, "minus_measured": {"highest phonon at Γ without LO–TO splitting": 12.9}, "vCPU_hours": 1.1, "longest_run": "Our DFT code, HSE06+D3 DFPT Γ-point phonons with their ground state (2 atoms, 9×9×9 k-mesh): 4.1 min on 16 vCPUs (Intel Xeon)"}, {"method": "HSEsol", "program": "our DFT code", "structure_from": "HSEsol", "calculation": "lattice dynamics at Γ", "values": {"highest phonon at Γ without LO–TO splitting": 58.7}, "minus_measured": {"highest phonon at Γ without LO–TO splitting": -6.3}, "vCPU_hours": 0.7, "longest_run": "Our DFT code, HSEsol DFPT Γ-point phonons with their ground state (2 atoms, 9×9×9 k-mesh): 2.6 min on 16 vCPUs (Intel Xeon)"}, {"method": "PBE0", "program": "our DFT code", "structure_from": "PBE0", "calculation": "lattice dynamics at Γ", "values": {"highest phonon at Γ without LO–TO splitting": 28.8}, "minus_measured": {"highest phonon at Γ without LO–TO splitting": -36.2}, "vCPU_hours": 0.79, "longest_run": "Our DFT code, PBE0 DFPT Γ-point phonons with their ground state (2 atoms, 9×9×9 k-mesh): 89 s on 32 vCPUs (Intel Xeon)"}, {"method": "r²SCAN0", "program": "our DFT code", "structure_from": "r²SCAN0", "calculation": "lattice dynamics at Γ", "qualified_as": {"highest phonon at Γ without LO–TO splitting": "negative for an imaginary frequency, though too near zero to be told from a real one"}, "caution": "Some of these results are doubtful; see the notes after them.", "values": {"highest phonon at Γ without LO–TO splitting": -13.2}, "vCPU_hours": 0.28, "longest_run": "Our DFT code, r²SCAN0 DFPT Γ-point phonons with their ground state (2 atoms, 9×9×9 k-mesh): 32 s on 32 vCPUs (AMD EPYC)", "notes_on_the_results": {"notes": ["The lowest frequency is too near zero to tell whether the crystal would distort, since for such a vibration a real one under 21 cm⁻¹ can't be told from an imaginary one."]}}, {"method": "r²SCANh", "program": "our DFT code", "structure_from": "r²SCANh", "calculation": "lattice dynamics at Γ", "values": {"highest phonon at Γ without LO–TO splitting": 32.2}, "minus_measured": {"highest phonon at Γ without LO–TO splitting": -32.8}, "vCPU_hours": 0.7, "longest_run": "Our DFT code, r²SCANh DFPT Γ-point phonons with their ground state (2 atoms, 9×9×9 k-mesh): 79 s on 32 vCPUs (Intel Xeon)"}]}}